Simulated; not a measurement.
{"formula": "URu2Si2", "space_group": "I4/mmm", "property": "optical phonons", "units": {"highest phonon at Γ without LO–TO splitting": "cm⁻¹"}, "notes": ["A measured frequency includes anharmonicity, which a harmonic one leaves out, and a mode that the measurement doesn't see can lie higher.", "The starting structure is a measured one from the Crystallography Open Database, with 5 atoms in the primitive cell.", "Each ground state has the lowest of a few collinear magnetic orders, which needn't be the real crystal's.", "A method without structure_from relaxed the crystal itself. Its time sums all of its runs on this crystal, with any search of magnetic orders. A method with structure_from starts from that ground state, whose runs its time leaves out, and so does one with relaxed_again_from, which then relaxes the crystal by its own method. Runs on elements and free atoms, which many crystals share, are mostly left out too. Machines differ, so like runs' times can differ severalfold. K-points are counted before symmetry."], "measured": [{"quantity": "highest zone-centre phonon that isn't an LO mode", "value": 434, "conditions": "at 300 K, by Raman scattering, on a single crystal", "source": "Buhot et al., arXiv:1410.3101, 2014"}], "calculated": {"learned potentials": [{"method": "PET-OMat, harmonic, on a structure that the potential relaxed and DFT didn't", "program": "the learned potential PET-OMat", "relaxed_again_from": "r²SCAN", "calculation": "harmonic phonons in a learned potential", "values": {"highest phonon at Γ without LO–TO splitting": 445}, "minus_measured": {"highest phonon at Γ without LO–TO splitting": 11}, "vCPU_hours": 0.021, "longest_run": "phonopy, phonon spectrum and thermal properties from given force constants (5 atoms): 1 s on 4 vCPUs (Intel Xeon)"}], "the local density approximation": [{"method": "LDA", "program": "our DFT code", "structure_from": "LDA", "calculation": "lattice dynamics at Γ", "magnetic_order_of_its_ground_state": "antiferromagnetic", "values": {"highest phonon at Γ without LO–TO splitting": 475}, "minus_measured": {"highest phonon at Γ without LO–TO splitting": 41}, "vCPU_hours": 4.7, "longest_run": "Our DFT code, LDA DFPT Γ-point phonons with their ground state (10 atoms, 576 k-points, spin-polarised): 18 min on 16 vCPUs (AMD EPYC)"}], "GGAs": [{"method": "BLYP", "program": "our DFT code", "structure_from": "BLYP", "calculation": "lattice dynamics at Γ", "magnetic_order_of_its_ground_state": "antiferromagnetic", "values": {"highest phonon at Γ without LO–TO splitting": 382}, "minus_measured": {"highest phonon at Γ without LO–TO splitting": -52}, "vCPU_hours": 4.2, "longest_run": "Our DFT code, BLYP DFPT Γ-point phonons with their ground state (10 atoms, 576 k-points, spin-polarised): 16 min on 16 vCPUs (AMD EPYC)"}, {"method": "PBE", "program": "our DFT code", "structure_from": "PBE", "calculation": "lattice dynamics at Γ", "magnetic_order_of_its_ground_state": "antiferromagnetic", "values": {"highest phonon at Γ without LO–TO splitting": 438}, "minus_measured": {"highest phonon at Γ without LO–TO splitting": 4}, "vCPU_hours": 4.0, "longest_run": "Our DFT code, PBE DFPT Γ-point phonons with their ground state (10 atoms, 576 k-points, spin-polarised): 15 min on 16 vCPUs (AMD EPYC)"}, {"method": "PBEsol", "program": "our DFT code", "structure_from": "PBEsol", "calculation": "lattice dynamics at Γ", "magnetic_order_of_its_ground_state": "antiferromagnetic", "values": {"highest phonon at Γ without LO–TO splitting": 465}, "minus_measured": {"highest phonon at Γ without LO–TO splitting": 31}, "vCPU_hours": 4.0, "longest_run": "Our DFT code, PBEsol DFPT Γ-point phonons with their ground state (10 atoms, 576 k-points, spin-polarised): 15 min on 16 vCPUs (AMD EPYC)"}, {"method": "PBEsol, harmonic, on the crystal relaxed again in that", "program": "our DFT code", "relaxed_again_from": "r²SCAN", "calculation": "harmonic phonons", "magnetic_order_of_its_ground_state": "ferromagnetic, undecided", "values": {"highest phonon at Γ without LO–TO splitting": 467}, "minus_measured": {"highest phonon at Γ without LO–TO splitting": 33}, "vCPU_hours": 7.5, "longest_run": "Our DFT code, PBEsol single point (10 atoms, 576 k-points, spin-polarised): 3.2 min on 16 vCPUs (Intel Xeon)"}, {"method": "revPBE", "program": "our DFT code", "structure_from": "revPBE", "calculation": "lattice dynamics at Γ", "magnetic_order_of_its_ground_state": "antiferromagnetic", "values": {"highest phonon at Γ without LO–TO splitting": 429}, "minus_measured": {"highest phonon at Γ without LO–TO splitting": -5}, "vCPU_hours": 4.1, "longest_run": "Our DFT code, revPBE DFPT Γ-point phonons with their ground state (10 atoms, 576 k-points, spin-polarised): 15 min on 16 vCPUs (AMD EPYC)"}, {"method": "RPBE", "program": "our DFT code", "structure_from": "RPBE", "calculation": "lattice dynamics at Γ", "magnetic_order_of_its_ground_state": "antiferromagnetic", "values": {"highest phonon at Γ without LO–TO splitting": 426}, "minus_measured": {"highest phonon at Γ without LO–TO splitting": -8}, "vCPU_hours": 4.1, "longest_run": "Our DFT code, RPBE DFPT Γ-point phonons with their ground state (10 atoms, 576 k-points, spin-polarised): 15 min on 16 vCPUs (AMD EPYC)"}], "GGAs with dispersion forces": [{"method": "BEEF-vdW", "program": "VASP 6.6.1", "structure_from": "BEEF-vdW", "calculation": "lattice dynamics at Γ", "magnetic_order_of_its_ground_state": "antiferromagnetic, undecided", "values": {"highest phonon at Γ without LO–TO splitting": 423}, "minus_measured": {"highest phonon at Γ without LO–TO splitting": -11}}, {"method": "PBE+D3", "program": "our DFT code", "structure_from": "PBE+D3", "calculation": "lattice dynamics at Γ", "magnetic_order_of_its_ground_state": "antiferromagnetic", "values": {"highest phonon at Γ without LO–TO splitting": 470}, "minus_measured": {"highest phonon at Γ without LO–TO splitting": 36}, "vCPU_hours": 6.0, "longest_run": "Our DFT code, PBE+D3 DFPT Γ-point phonons with their ground state (10 atoms, 576 k-points, spin-polarised): 23 min on 16 vCPUs (Intel Xeon)"}, {"method": "revPBE+D3", "program": "our DFT code", "structure_from": "revPBE+D3", "calculation": "lattice dynamics at Γ", "magnetic_order_of_its_ground_state": "antiferromagnetic", "values": {"highest phonon at Γ without LO–TO splitting": 490}, "minus_measured": {"highest phonon at Γ without LO–TO splitting": 56}, "vCPU_hours": 5.3, "longest_run": "Our DFT code, revPBE+D3 DFPT Γ-point phonons with their ground state (10 atoms, 576 k-points, spin-polarised): 20 min on 16 vCPUs (AMD EPYC)"}, {"method": "rVV10", "program": "VASP 6.6.1", "structure_from": "rVV10", "calculation": "lattice dynamics at Γ", "magnetic_order_of_its_ground_state": "antiferromagnetic", "values": {"highest phonon at Γ without LO–TO splitting": 425}, "minus_measured": {"highest phonon at Γ without LO–TO splitting": -9}}, {"method": "vdW-DF2", "program": "VASP 6.6.1", "structure_from": "vdW-DF2", "calculation": "lattice dynamics at Γ", "magnetic_order_of_its_ground_state": "ferromagnetic, undecided", "values": {"highest phonon at Γ without LO–TO splitting": 364}, "minus_measured": {"highest phonon at Γ without LO–TO splitting": -70}}], "meta-GGAs": [{"method": "MS2", "program": "VASP 6.6.1", "structure_from": "MS2", "calculation": "lattice dynamics at Γ", "magnetic_order_of_its_ground_state": "antiferromagnetic", "values": {"highest phonon at Γ without LO–TO splitting": 463}, "minus_measured": {"highest phonon at Γ without LO–TO splitting": 29}}, {"method": "r²SCAN", "program": "our DFT code", "structure_from": "r²SCAN", "calculation": "lattice dynamics at Γ", "magnetic_order_of_its_ground_state": "ferromagnetic, undecided", "values": {"highest phonon at Γ without LO–TO splitting": 416}, "minus_measured": {"highest phonon at Γ without LO–TO splitting": -18}, "vCPU_hours": 0.67, "longest_run": "Our DFT code, r²SCAN finite-difference Γ-point phonons with their ground state (5 atoms, 1,152 k-points, spin-polarised): 2.5 min on 16 vCPUs (AMD EPYC)"}, {"method": "r²SCAN+D3", "program": "our DFT code", "structure_from": "r²SCAN+D3", "calculation": "lattice dynamics at Γ", "magnetic_order_of_its_ground_state": "ferromagnetic, undecided", "values": {"highest phonon at Γ without LO–TO splitting": 432}, "minus_measured": {"highest phonon at Γ without LO–TO splitting": -2}, "vCPU_hours": 0.66, "longest_run": "Our DFT code, r²SCAN+D3 finite-difference Γ-point phonons with their ground state (5 atoms, 1,152 k-points, spin-polarised): 2.5 min on 16 vCPUs (Intel Xeon)"}, {"method": "r²SCAN+D4", "program": "our DFT code", "structure_from": "r²SCAN+D4", "calculation": "lattice dynamics at Γ", "magnetic_order_of_its_ground_state": "ferromagnetic, undecided", "values": {"highest phonon at Γ without LO–TO splitting": 426}, "minus_measured": {"highest phonon at Γ without LO–TO splitting": -8}, "vCPU_hours": 0.42, "longest_run": "Our DFT code, r²SCAN+D4 finite-difference Γ-point phonons with their ground state (5 atoms, 1,152 k-points, spin-polarised): 94 s on 16 vCPUs (AMD EPYC)"}, {"method": "r²SCAN+rVV10", "program": "our DFT code", "structure_from": "r²SCAN+rVV10", "calculation": "lattice dynamics at Γ", "magnetic_order_of_its_ground_state": "ferromagnetic, undecided", "values": {"highest phonon at Γ without LO–TO splitting": 428}, "minus_measured": {"highest phonon at Γ without LO–TO splitting": -6}, "vCPU_hours": 1.3, "longest_run": "Our DFT code, r²SCAN+rVV10 finite-difference Γ-point phonons with their ground state (5 atoms, 1,152 k-points, spin-polarised): 4.7 min on 16 vCPUs (AMD EPYC)"}, {"method": "r²SCAN, harmonic", "program": "our DFT code", "structure_from": "r²SCAN", "calculation": "harmonic phonons", "magnetic_order_of_its_ground_state": "ferromagnetic, undecided", "values": {"highest phonon at Γ without LO–TO splitting": 417}, "minus_measured": {"highest phonon at Γ without LO–TO splitting": -17}, "vCPU_hours": 11, "longest_run": "Our DFT code, r²SCAN single point (10 atoms, 576 k-points, spin-polarised): 3.8 min on 16 vCPUs (AMD EPYC)"}], "hybrid functionals": [{"method": "B3LYP", "program": "our DFT code", "structure_from": "B3LYP", "calculation": "lattice dynamics at Γ", "magnetic_order_of_its_ground_state": "ferromagnetic, undecided", "caution": "Some of these results are doubtful; see the notes after them.", "values": {"highest phonon at Γ without LO–TO splitting": 374}, "minus_measured": {"highest phonon at Γ without LO–TO splitting": -60}, "vCPU_hours": 26, "longest_run": "Our DFT code, B3LYP finite-difference Γ-point phonons with their ground state (5 atoms, 1,125 k-points, spin-polarised): 48 min on 32 vCPUs (AMD EPYC)", "notes_on_the_results": {"notes": ["The forces are far from proportional to the displacements, so these frequencies are rough."]}}, {"method": "HSE06", "program": "our DFT code", "structure_from": "HSE06", "calculation": "lattice dynamics at Γ", "magnetic_order_of_its_ground_state": "ferromagnetic, undecided", "values": {"highest phonon at Γ without LO–TO splitting": 418}, "minus_measured": {"highest phonon at Γ without LO–TO splitting": -16}, "vCPU_hours": 11, "longest_run": "Our DFT code, HSE06 finite-difference Γ-point phonons with their ground state (5 atoms, 1,176 k-points, spin-polarised): 20 min on 32 vCPUs (AMD EPYC)"}, {"method": "PBE0", "program": "our DFT code", "structure_from": "PBE0", "calculation": "lattice dynamics at Γ", "magnetic_order_of_its_ground_state": "ferromagnetic, undecided", "caution": "Some of these results are doubtful; see the notes after them.", "values": {"highest phonon at Γ without LO–TO splitting": 422}, "minus_measured": {"highest phonon at Γ without LO–TO splitting": -12}, "vCPU_hours": 76, "longest_run": "Our DFT code, PBE0 finite-difference Γ-point phonons with their ground state (5 atoms, 1,176 k-points, spin-polarised): 2.4 h on 32 vCPUs (AMD EPYC)", "notes_on_the_results": {"notes": ["The forces are far from proportional to the displacements, so these frequencies are rough."]}}]}, "without_a_value": [{"methods": ["harmonic phonons in a learned potential (potential: PET-MAD), on r²SCAN in our DFT code"]}, {"methods": ["harmonic phonons in a learned potential (potential: PET-OMAD), on r²SCAN in our DFT code"]}, {"methods": ["lattice dynamics at Γ, on HSE06+D3 in our DFT code", "lattice dynamics at Γ, on HSEsol in our DFT code", "lattice dynamics at Γ, on r²SCANh in our DFT code", "lattice dynamics at Γ, on r²SCAN0 in our DFT code", "lattice dynamics at Γ, on LAK in VASP", "lattice dynamics at Γ, on SCAN in VASP"], "why": "It gave no result. It was stopped before it finished."}, {"methods": ["lattice dynamics at Γ, on AM05 in VASP", "lattice dynamics at Γ, on vdW-DF-cx in VASP", "lattice dynamics at Γ, on vdW-DF3-opt2 in VASP", "lattice dynamics at Γ, on OFR2 in VASP"], "why": "Our set-up doesn't run it: It has no ground state to start from. The electrons settled in another state when the bands were calculated."}, {"methods": ["lattice dynamics at Γ, on rev-vdW-DF2 in VASP", "lattice dynamics at Γ, on optB86b-vdW in VASP", "lattice dynamics at Γ, on optB88-vdW in VASP", "lattice dynamics at Γ, on revTPSS in VASP"], "why": "It gave no result. The electrons settled in another magnetic state."}, {"methods": ["lattice dynamics at Γ, on r²SCAN-L in VASP"], "why": "Our set-up doesn't run it: It has no ground state to start from. The electrons did not reach self-consistency."}]}